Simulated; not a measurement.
{"formula": "K2Ti6O13", "space_group": "C2/m", "property": "cell", "units": {"volume": "Å³ per atom", "a": "Å", "b": "Å", "c": "Å", "β": "degrees"}, "notes": ["The measured volume is a single paper's, mostly at room temperature, and other papers' can differ from it by 1 or 2%.", "A calculated cell leaves out zero-point and thermal expansion, unless its method names them.", "The starting structure is a measured one from the Crystallography Open Database, with 21 atoms in the primitive cell.", "The measured cell has been carried to the calculated one's setting, which needn't be its paper's.", "A method without structure_from relaxed the crystal itself. Its time sums all of its runs on this crystal, with any search of magnetic orders. A method with structure_from starts from that ground state, whose runs its time leaves out, and so does one with relaxed_again_from, which then relaxes the crystal by its own method. Runs on elements and free atoms, which many crystals share, are mostly left out too. Machines differ, so like runs' times can differ severalfold. K-points are counted before symmetry."], "measured": [{"quantity": "volume", "value": 12.73, "conditions": "at an unlisted temperature", "source": "Cid-Dresdner and Buerger, Zeitschrift für Kristallographie 117, 411, 1962; COD 9008090"}, {"quantity": "a", "value": 15.582, "conditions": "at an unlisted temperature", "source": "Cid-Dresdner and Buerger, Zeitschrift für Kristallographie 117, 411, 1962; COD 9008090"}, {"quantity": "b", "value": 3.82, "conditions": "at an unlisted temperature", "source": "Cid-Dresdner and Buerger, Zeitschrift für Kristallographie 117, 411, 1962; COD 9008090"}, {"quantity": "c", "value": 9.112, "conditions": "at an unlisted temperature", "source": "Cid-Dresdner and Buerger, Zeitschrift für Kristallographie 117, 411, 1962; COD 9008090"}, {"quantity": "β", "value": 99.76, "conditions": "at an unlisted temperature", "source": "Cid-Dresdner and Buerger, Zeitschrift für Kristallographie 117, 411, 1962; COD 9008090"}], "calculated": {"the local density approximation": [{"method": "LDA", "program": "our DFT code", "values": {"volume": 12.16, "a": 15.327, "b": 3.743, "c": 9.022, "β": 99.38}, "minus_measured": {"volume": -0.57, "a": -0.255, "b": -0.077, "c": -0.09, "β": -0.38}, "volume_above_measured_percent": -4.5, "vCPU_hours": 0.15, "longest_run": "Our DFT code, LDA single point (21 atoms, 150 k-points): 35 s on 4 vCPUs (Intel Xeon)"}], "GGAs": [{"method": "AM05", "program": "VASP 6.6.1", "values": {"volume": 12.64, "a": 15.629, "b": 3.784, "c": 9.117, "β": 99.96}, "minus_measured": {"volume": -0.09, "a": 0.047, "b": -0.036, "c": 0.005, "β": 0.2}, "volume_above_measured_percent": -0.6}, {"method": "BLYP", "program": "our DFT code", "values": {"volume": 13.38, "a": 15.981, "b": 3.826, "c": 9.348, "β": 100.56}, "minus_measured": {"volume": 0.65, "a": 0.399, "b": 0.006, "c": 0.236, "β": 0.8}, "volume_above_measured_percent": 5.1, "vCPU_hours": 0.14, "longest_run": "Our DFT code, BLYP single point (21 atoms, 144 k-points): 33 s on 4 vCPUs (Intel Xeon)"}, {"method": "PBE", "program": "VASP 6.6.1", "values": {"volume": 13.01, "a": 15.797, "b": 3.812, "c": 9.223, "β": 100.19}, "minus_measured": {"volume": 0.28, "a": 0.215, "b": -0.008, "c": 0.111, "β": 0.43}, "volume_above_measured_percent": 2.3}, {"method": "PBE", "program": "our DFT code", "values": {"volume": 13.03, "a": 15.806, "b": 3.811, "c": 9.228, "β": 100.22}, "minus_measured": {"volume": 0.3, "a": 0.224, "b": -0.009, "c": 0.116, "β": 0.46}, "volume_above_measured_percent": 2.4, "vCPU_hours": 0.14, "longest_run": "Our DFT code, PBE single point (21 atoms, 150 k-points): 30 s on 4 vCPUs (Intel Xeon)"}, {"method": "PBEsol", "program": "our DFT code", "values": {"volume": 12.57, "a": 15.566, "b": 3.78, "c": 9.106, "β": 99.77}, "minus_measured": {"volume": -0.16, "a": -0.016, "b": -0.04, "c": -0.006, "β": 0.01}, "volume_above_measured_percent": -1.2, "vCPU_hours": 0.14, "longest_run": "Our DFT code, PBEsol single point (21 atoms, 150 k-points): 30 s on 4 vCPUs (Intel Xeon)"}, {"method": "PBEsol", "program": "VASP 6.6.1", "values": {"volume": 12.57, "a": 15.56, "b": 3.781, "c": 9.104, "β": 99.73}, "minus_measured": {"volume": -0.16, "a": -0.022, "b": -0.039, "c": -0.008, "β": -0.03}, "volume_above_measured_percent": -1.3}, {"method": "revPBE", "program": "our DFT code", "values": {"volume": 13.35, "a": 15.985, "b": 3.836, "c": 9.304, "β": 100.7}, "minus_measured": {"volume": 0.62, "a": 0.403, "b": 0.016, "c": 0.192, "β": 0.94}, "volume_above_measured_percent": 4.9, "vCPU_hours": 0.14, "longest_run": "Our DFT code, revPBE single point (21 atoms, 144 k-points): 35 s on 4 vCPUs (Intel Xeon)"}, {"method": "RPBE", "program": "our DFT code", "values": {"volume": 13.45, "a": 16.037, "b": 3.843, "c": 9.336, "β": 100.88}, "minus_measured": {"volume": 0.72, "a": 0.455, "b": 0.023, "c": 0.224, "β": 1.12}, "volume_above_measured_percent": 5.7, "vCPU_hours": 0.15, "longest_run": "Our DFT code, RPBE single point (21 atoms, 144 k-points): 36 s on 4 vCPUs (Intel Xeon)"}], "GGAs with dispersion forces": [{"method": "BEEF-vdW", "program": "VASP 6.6.1", "values": {"volume": 13.16, "a": 15.872, "b": 3.82, "c": 9.27, "β": 100.42}, "minus_measured": {"volume": 0.43, "a": 0.29, "b": 0.0, "c": 0.158, "β": 0.66}, "volume_above_measured_percent": 3.4}, {"method": "optB86b-vdW", "program": "VASP 6.6.1", "values": {"volume": 12.71, "a": 15.592, "b": 3.797, "c": 9.146, "β": 99.68}, "minus_measured": {"volume": -0.02, "a": 0.01, "b": -0.023, "c": 0.034, "β": -0.08}, "volume_above_measured_percent": -0.1}, {"method": "optB88-vdW", "program": "VASP 6.6.1", "values": {"volume": 12.8, "a": 15.632, "b": 3.8, "c": 9.184, "β": 99.74}, "minus_measured": {"volume": 0.07, "a": 0.05, "b": -0.02, "c": 0.072, "β": -0.02}, "volume_above_measured_percent": 0.6}, {"method": "PBE+D3", "program": "our DFT code", "values": {"volume": 12.73, "a": 15.612, "b": 3.795, "c": 9.158, "β": 99.87}, "minus_measured": {"volume": 0.0, "a": 0.03, "b": -0.025, "c": 0.046, "β": 0.11}, "volume_above_measured_percent": 0.0, "vCPU_hours": 0.14, "longest_run": "Our DFT code, PBE+D3 single point (21 atoms, 150 k-points): 32 s on 4 vCPUs (Intel Xeon)"}, {"method": "rev-vdW-DF2", "program": "VASP 6.6.1", "values": {"volume": 12.75, "a": 15.62, "b": 3.796, "c": 9.16, "β": 99.73}, "minus_measured": {"volume": 0.02, "a": 0.038, "b": -0.024, "c": 0.048, "β": -0.03}, "volume_above_measured_percent": 0.1}, {"method": "revPBE+D3", "program": "our DFT code", "values": {"volume": 12.75, "a": 15.623, "b": 3.801, "c": 9.153, "β": 99.96}, "minus_measured": {"volume": 0.02, "a": 0.041, "b": -0.019, "c": 0.041, "β": 0.2}, "volume_above_measured_percent": 0.2, "vCPU_hours": 0.14, "longest_run": "Our DFT code, revPBE+D3 single point (21 atoms, 150 k-points): 36 s on 4 vCPUs (Intel Xeon)"}, {"method": "rVV10", "program": "VASP 6.6.1", "values": {"volume": 13.02, "a": 15.719, "b": 3.815, "c": 9.254, "β": 99.77}, "minus_measured": {"volume": 0.29, "a": 0.137, "b": -0.005, "c": 0.142, "β": 0.01}, "volume_above_measured_percent": 2.3}, {"method": "vdW-DF-cx", "program": "VASP 6.6.1", "values": {"volume": 12.63, "a": 15.566, "b": 3.794, "c": 9.114, "β": 99.66}, "minus_measured": {"volume": -0.1, "a": -0.016, "b": -0.026, "c": 0.002, "β": -0.1}, "volume_above_measured_percent": -0.7}, {"method": "vdW-DF2", "program": "VASP 6.6.1", "values": {"volume": 13.47, "a": 15.95, "b": 3.84, "c": 9.382, "β": 100.13}, "minus_measured": {"volume": 0.74, "a": 0.368, "b": 0.02, "c": 0.27, "β": 0.37}, "volume_above_measured_percent": 5.8}, {"method": "vdW-DF3-opt2", "program": "VASP 6.6.1", "values": {"volume": 12.68, "a": 15.58, "b": 3.791, "c": 9.145, "β": 99.65}, "minus_measured": {"volume": -0.05, "a": -0.002, "b": -0.029, "c": 0.033, "β": -0.11}, "volume_above_measured_percent": -0.4}], "meta-GGAs": [{"method": "LAK", "program": "VASP 6.6.1", "values": {"volume": 12.88, "a": 15.706, "b": 3.793, "c": 9.22, "β": 99.92}, "minus_measured": {"volume": 0.15, "a": 0.124, "b": -0.027, "c": 0.108, "β": 0.16}, "volume_above_measured_percent": 1.2}, {"method": "MS2", "program": "VASP 6.6.1", "values": {"volume": 12.69, "a": 15.639, "b": 3.792, "c": 9.12, "β": 99.74}, "minus_measured": {"volume": -0.04, "a": 0.057, "b": -0.028, "c": 0.008, "β": -0.02}, "volume_above_measured_percent": -0.3}, {"method": "revTPSS", "program": "VASP 6.6.1", "values": {"volume": 12.83, "a": 15.679, "b": 3.814, "c": 9.137, "β": 99.7}, "minus_measured": {"volume": 0.1, "a": 0.097, "b": -0.006, "c": 0.025, "β": -0.06}, "volume_above_measured_percent": 0.8}, {"method": "r²SCAN", "program": "our DFT code", "values": {"volume": 12.69, "a": 15.625, "b": 3.787, "c": 9.138, "β": 99.81}, "minus_measured": {"volume": -0.04, "a": 0.043, "b": -0.033, "c": 0.026, "β": 0.05}, "volume_above_measured_percent": -0.3, "vCPU_hours": 0.18, "longest_run": "Our DFT code, r²SCAN single point (21 atoms, 36 k-points, spin-polarised): 17 s on 4 vCPUs (AMD EPYC)"}, {"method": "r²SCAN", "program": "VASP 6.6.1", "values": {"volume": 12.67, "a": 15.621, "b": 3.785, "c": 9.135, "β": 99.78}, "minus_measured": {"volume": -0.06, "a": 0.039, "b": -0.035, "c": 0.023, "β": 0.02}, "volume_above_measured_percent": -0.4}, {"method": "r²SCAN", "program": "ABINIT 10.8.3", "values": {"volume": 12.75, "a": 15.674, "b": 3.791, "c": 9.148, "β": 99.82}, "minus_measured": {"volume": 0.02, "a": 0.092, "b": -0.029, "c": 0.036, "β": 0.06}, "volume_above_measured_percent": 0.2}, {"method": "r²SCAN+D3", "program": "our DFT code", "values": {"volume": 12.55, "a": 15.526, "b": 3.779, "c": 9.112, "β": 99.64}, "minus_measured": {"volume": -0.18, "a": -0.056, "b": -0.041, "c": 0.0, "β": -0.12}, "volume_above_measured_percent": -1.4, "vCPU_hours": 0.2, "longest_run": "Our DFT code, r²SCAN+D3 single point (21 atoms, 36 k-points, spin-polarised): 30 s on 4 vCPUs (Intel Xeon)"}, {"method": "r²SCAN+D4", "program": "our DFT code", "values": {"volume": 12.6, "a": 15.577, "b": 3.779, "c": 9.122, "β": 99.75}, "minus_measured": {"volume": -0.13, "a": -0.005, "b": -0.041, "c": 0.01, "β": -0.01}, "volume_above_measured_percent": -1.0, "vCPU_hours": 0.21, "longest_run": "Our DFT code, r²SCAN+D4 single point (21 atoms, 36 k-points, spin-polarised): 30 s on 4 vCPUs (Intel Xeon)"}, {"method": "r²SCAN+rVV10", "program": "our DFT code", "values": {"volume": 12.56, "a": 15.534, "b": 3.781, "c": 9.112, "β": 99.6}, "minus_measured": {"volume": -0.17, "a": -0.048, "b": -0.039, "c": 0.0, "β": -0.16}, "volume_above_measured_percent": -1.3, "vCPU_hours": 0.14, "longest_run": "Our DFT code, r²SCAN+rVV10 single point with band energies (21 atoms, 36 k-points, bands at 37 k-points): 47 s on 4 vCPUs (AMD EPYC 7R43)"}, {"method": "SCAN", "program": "VASP 6.6.1", "values": {"volume": 12.6, "a": 15.572, "b": 3.779, "c": 9.126, "β": 99.84}, "minus_measured": {"volume": -0.13, "a": -0.01, "b": -0.041, "c": 0.014, "β": 0.08}, "volume_above_measured_percent": -1.0}], "hybrid functionals": [{"method": "B3LYP", "program": "our DFT code", "values": {"volume": 12.93, "a": 15.797, "b": 3.79, "c": 9.222, "β": 100.4}, "minus_measured": {"volume": 0.2, "a": 0.215, "b": -0.03, "c": 0.11, "β": 0.64}, "volume_above_measured_percent": 1.6, "vCPU_hours": 0.59, "longest_run": "Our DFT code, B3LYP relaxation (21 atoms, 15 k-points, 7 steps): 47 s on 16 vCPUs (Intel Xeon)"}, {"method": "HSE06", "program": "our DFT code", "values": {"volume": 12.62, "a": 15.65, "b": 3.777, "c": 9.111, "β": 100.1}, "minus_measured": {"volume": -0.11, "a": 0.068, "b": -0.043, "c": -0.001, "β": 0.34}, "volume_above_measured_percent": -0.8, "vCPU_hours": 0.56, "longest_run": "Our DFT code, HSE06 relaxation (21 atoms, 15 k-points, 6 steps): 49 s on 16 vCPUs (Intel Xeon)"}, {"method": "HSE06", "program": "VASP 6.6.1", "values": {"volume": 12.61, "a": 15.647, "b": 3.775, "c": 9.107, "β": 100.11}, "minus_measured": {"volume": -0.12, "a": 0.065, "b": -0.045, "c": -0.005, "β": 0.35}, "volume_above_measured_percent": -0.9}, {"method": "HSE06+D3", "program": "our DFT code", "values": {"volume": 12.29, "a": 15.42, "b": 3.756, "c": 9.038, "β": 99.69}, "minus_measured": {"volume": -0.44, "a": -0.162, "b": -0.064, "c": -0.074, "β": -0.07}, "volume_above_measured_percent": -3.5, "vCPU_hours": 0.47, "longest_run": "Our DFT code, HSE06+D3 relaxation (21 atoms, 15 k-points, 6 steps): 38 s on 16 vCPUs (Intel Xeon)"}, {"method": "HSEsol", "program": "our DFT code", "values": {"volume": 12.32, "a": 15.489, "b": 3.753, "c": 9.035, "β": 99.81}, "minus_measured": {"volume": -0.41, "a": -0.093, "b": -0.067, "c": -0.077, "β": 0.05}, "volume_above_measured_percent": -3.2, "vCPU_hours": 2.0, "longest_run": "Our DFT code, HSEsol relaxation (21 atoms, 15 k-points, 5 steps): 4.7 min on 16 vCPUs (AMD EPYC)"}, {"method": "PBE0", "program": "our DFT code", "values": {"volume": 12.61, "a": 15.646, "b": 3.776, "c": 9.11, "β": 100.09}, "minus_measured": {"volume": -0.12, "a": 0.064, "b": -0.044, "c": -0.002, "β": 0.33}, "volume_above_measured_percent": -0.9, "vCPU_hours": 0.64, "longest_run": "Our DFT code, PBE0 relaxation (21 atoms, 15 k-points, 6 steps): 51 s on 16 vCPUs (AMD EPYC)"}, {"method": "r²SCAN0", "program": "our DFT code", "values": {"volume": 12.44, "a": 15.547, "b": 3.762, "c": 9.07, "β": 99.85}, "minus_measured": {"volume": -0.29, "a": -0.035, "b": -0.058, "c": -0.042, "β": 0.09}, "volume_above_measured_percent": -2.2, "vCPU_hours": 0.75, "longest_run": "Our DFT code, r²SCAN0 single point with band energies (21 atoms, 25 k-points, bands at 5 k-points): 66 s on 16 vCPUs (Intel Xeon)"}, {"method": "r²SCANh", "program": "our DFT code", "values": {"volume": 12.58, "a": 15.593, "b": 3.776, "c": 9.109, "β": 99.84}, "minus_measured": {"volume": -0.15, "a": 0.011, "b": -0.044, "c": -0.003, "β": 0.08}, "volume_above_measured_percent": -1.1, "vCPU_hours": 0.52, "longest_run": "Our DFT code, r²SCANh single point with band energies (21 atoms, 25 k-points, bands at 6 k-points): 38 s on 16 vCPUs (AMD EPYC)"}]}, "without_a_value": [{"methods": ["r²SCAN-L in VASP"], "why": "Our set-up doesn't run it."}, {"methods": ["OFR2 in VASP"], "why": "Our set-up doesn't run it."}]}